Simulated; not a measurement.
{"formula": "OsSe2", "space_group": "Pa-3", "property": "cell", "units": {"volume": "Å³ per atom", "a": "Å"}, "notes": ["The measured volume is a single paper's, mostly at room temperature, and other papers' can differ from it by 1 or 2%.", "A calculated cell leaves out zero-point and thermal expansion, unless its method names them.", "The starting structure is a measured one from the Crystallography Open Database, with 12 atoms in the primitive cell.", "A method without structure_from relaxed the crystal itself. Its time sums all of its runs on this crystal, with any search of magnetic orders. A method with structure_from starts from that ground state, whose runs its time leaves out, and so does one with relaxed_again_from, which then relaxes the crystal by its own method. Runs on elements and free atoms, which many crystals share, are mostly left out too. Machines differ, so like runs' times can differ severalfold. K-points are counted before symmetry."], "measured": [{"quantity": "volume", "value": 17.52, "conditions": "at an unlisted temperature", "source": "Stassen and Heyding, Canadian Journal of Chemistry, 1968; COD 9012407"}, {"quantity": "a", "value": 5.946, "conditions": "at an unlisted temperature", "source": "Stassen and Heyding, Canadian Journal of Chemistry, 1968; COD 9012407"}], "calculated": {"learned potentials": [{"method": "MACE-MPA-0 (a learned potential that was trained on PBE), at its own relaxed structure and not DFT's", "program": "UPET 0.3.1; MACE 0.3.16; ASE 3.30", "calculation": "a look by learned potentials", "values": {"volume": 17.9}, "minus_measured": {"volume": 0.38}, "vCPU_hours": 0.3, "longest_run": "The learned potentials MACE-MPA-0, PET-MAD, PET-OMat and PET-OMATPES, relaxation in each (12 atoms): 54 s on 4 vCPUs (AMD EPYC)", "time_is_shared_with": ["PET-MAD", "PET-OMATPES", "PET-OMat"]}, {"method": "PET-MAD (a learned potential that was trained on r²SCAN), at its own relaxed structure and not DFT's", "program": "UPET 0.3.1; MACE 0.3.16; ASE 3.30", "calculation": "a look by learned potentials", "values": {"volume": 17.95}, "minus_measured": {"volume": 0.43}, "vCPU_hours": 0.3, "longest_run": "The learned potentials MACE-MPA-0, PET-MAD, PET-OMat and PET-OMATPES, relaxation in each (12 atoms): 54 s on 4 vCPUs (AMD EPYC)", "time_is_shared_with": ["PET-OMATPES", "PET-OMat", "MACE-MPA-0"]}, {"method": "PET-OMat (a learned potential that was trained on PBE), at its own relaxed structure and not DFT's", "program": "UPET 0.3.1; MACE 0.3.16; ASE 3.30", "calculation": "a look by learned potentials", "values": {"volume": 18.16}, "minus_measured": {"volume": 0.64}, "vCPU_hours": 0.3, "longest_run": "The learned potentials MACE-MPA-0, PET-MAD, PET-OMat and PET-OMATPES, relaxation in each (12 atoms): 54 s on 4 vCPUs (AMD EPYC)", "time_is_shared_with": ["PET-MAD", "PET-OMATPES", "MACE-MPA-0"]}, {"method": "PET-OMATPES (a learned potential that was trained on r²SCAN), at its own relaxed structure and not DFT's", "program": "UPET 0.3.1; MACE 0.3.16; ASE 3.30", "calculation": "a look by learned potentials", "values": {"volume": 17.8}, "minus_measured": {"volume": 0.28}, "vCPU_hours": 0.3, "longest_run": "The learned potentials MACE-MPA-0, PET-MAD, PET-OMat and PET-OMATPES, relaxation in each (12 atoms): 54 s on 4 vCPUs (AMD EPYC)", "time_is_shared_with": ["PET-MAD", "PET-OMat", "MACE-MPA-0"]}], "the local density approximation": [{"method": "LDA", "program": "our DFT code", "values": {"volume": 17.15, "a": 5.904}, "minus_measured": {"volume": -0.37, "a": -0.042}, "volume_above_measured_percent": -2.1, "vCPU_hours": 0.11, "longest_run": "Our DFT code, LDA relaxation (12 atoms, 250 k-points, 5 steps): 14 s on 4 vCPUs (AMD EPYC)"}], "GGAs": [{"method": "AM05", "program": "VASP 6.6.1", "values": {"volume": 17.36, "a": 5.928}, "minus_measured": {"volume": -0.16, "a": -0.018}, "volume_above_measured_percent": -0.9}, {"method": "BLYP", "program": "our DFT code", "values": {"volume": 19.25, "a": 6.136}, "minus_measured": {"volume": 1.73, "a": 0.19}, "volume_above_measured_percent": 9.9, "vCPU_hours": 0.13, "longest_run": "Our DFT code, BLYP relaxation (12 atoms, 250 k-points, 5 steps): 17 s on 4 vCPUs (AMD EPYC)"}, {"method": "PBE", "program": "VASP 6.6.1", "values": {"volume": 18.1, "a": 6.011}, "minus_measured": {"volume": 0.58, "a": 0.065}, "volume_above_measured_percent": 3.3}, {"method": "PBE", "program": "our DFT code", "values": {"volume": 18.08, "a": 6.009}, "minus_measured": {"volume": 0.56, "a": 0.063}, "volume_above_measured_percent": 3.2, "vCPU_hours": 0.12, "longest_run": "Our DFT code, PBE single point with band energies (12 atoms, 250 k-points, bands at 69 k-points): 17 s on 4 vCPUs (AMD EPYC)"}, {"method": "PBEsol", "program": "our DFT code", "values": {"volume": 17.43, "a": 5.936}, "minus_measured": {"volume": -0.09, "a": -0.01}, "volume_above_measured_percent": -0.5, "vCPU_hours": 0.21, "longest_run": "Our DFT code, PBEsol single point with band energies (12 atoms, 250 k-points, bands at 196 k-points): 23 s on 16 vCPUs (Intel Xeon)"}, {"method": "PBEsol", "program": "VASP 6.6.1", "values": {"volume": 17.45, "a": 5.938}, "minus_measured": {"volume": -0.07, "a": -0.008}, "volume_above_measured_percent": -0.4}, {"method": "revPBE", "program": "our DFT code", "values": {"volume": 18.3, "a": 6.033}, "minus_measured": {"volume": 0.78, "a": 0.087}, "volume_above_measured_percent": 4.4, "vCPU_hours": 0.2, "longest_run": "Our DFT code, revPBE single point with band energies (12 atoms, 250 k-points, bands at 196 k-points): 23 s on 16 vCPUs (Intel Xeon)"}, {"method": "RPBE", "program": "our DFT code", "values": {"volume": 18.39, "a": 6.043}, "minus_measured": {"volume": 0.87, "a": 0.097}, "volume_above_measured_percent": 5.0, "vCPU_hours": 0.11, "longest_run": "Our DFT code, RPBE single point with band energies (12 atoms, 250 k-points, bands at 69 k-points): 17 s on 4 vCPUs (AMD EPYC)"}], "GGAs with dispersion forces": [{"method": "BEEF-vdW", "program": "VASP 6.6.1", "values": {"volume": 18.41, "a": 6.045}, "minus_measured": {"volume": 0.89, "a": 0.099}, "volume_above_measured_percent": 5.1}, {"method": "optB86b-vdW", "program": "VASP 6.6.1", "values": {"volume": 17.93, "a": 5.993}, "minus_measured": {"volume": 0.41, "a": 0.047}, "volume_above_measured_percent": 2.4}, {"method": "optB88-vdW", "program": "VASP 6.6.1", "values": {"volume": 18.33, "a": 6.036}, "minus_measured": {"volume": 0.81, "a": 0.09}, "volume_above_measured_percent": 4.6}, {"method": "PBE+D3", "program": "our DFT code", "values": {"volume": 17.6, "a": 5.956}, "minus_measured": {"volume": 0.08, "a": 0.01}, "volume_above_measured_percent": 0.5, "vCPU_hours": 0.13, "longest_run": "Our DFT code, PBE+D3 single point with band energies (12 atoms, 250 k-points, bands at 69 k-points): 17 s on 4 vCPUs (AMD EPYC)"}, {"method": "rev-vdW-DF2", "program": "VASP 6.6.1", "values": {"volume": 17.95, "a": 5.995}, "minus_measured": {"volume": 0.43, "a": 0.049}, "volume_above_measured_percent": 2.5}, {"method": "revPBE+D3", "program": "our DFT code", "values": {"volume": 17.38, "a": 5.93}, "minus_measured": {"volume": -0.14, "a": -0.016}, "volume_above_measured_percent": -0.8, "vCPU_hours": 0.13, "longest_run": "Our DFT code, revPBE+D3 relaxation (12 atoms, 250 k-points, 5 steps): 15 s on 4 vCPUs (AMD EPYC)"}, {"method": "rVV10", "program": "VASP 6.6.1", "values": {"volume": 18.89, "a": 6.098}, "minus_measured": {"volume": 1.37, "a": 0.152}, "volume_above_measured_percent": 7.9}, {"method": "vdW-DF-cx", "program": "VASP 6.6.1", "values": {"volume": 17.68, "a": 5.964}, "minus_measured": {"volume": 0.16, "a": 0.018}, "volume_above_measured_percent": 0.9}, {"method": "vdW-DF2", "program": "VASP 6.6.1", "values": {"volume": 20.14, "a": 6.229}, "minus_measured": {"volume": 2.62, "a": 0.283}, "volume_above_measured_percent": 15.0}, {"method": "vdW-DF3-opt2", "program": "VASP 6.6.1", "values": {"volume": 17.89, "a": 5.988}, "minus_measured": {"volume": 0.37, "a": 0.042}, "volume_above_measured_percent": 2.1}], "meta-GGAs": [{"method": "LAK", "program": "VASP 6.6.1", "values": {"volume": 18.41, "a": 6.045}, "minus_measured": {"volume": 0.89, "a": 0.099}, "volume_above_measured_percent": 5.1}, {"method": "MS2", "program": "VASP 6.6.1", "values": {"volume": 17.42, "a": 5.935}, "minus_measured": {"volume": -0.1, "a": -0.011}, "volume_above_measured_percent": -0.6}, {"method": "OFR2", "program": "VASP 6.6.1", "values": {"volume": 17.58, "a": 5.952}, "minus_measured": {"volume": 0.06, "a": 0.006}, "volume_above_measured_percent": 0.3}, {"method": "revTPSS", "program": "VASP 6.6.1", "values": {"volume": 17.58, "a": 5.953}, "minus_measured": {"volume": 0.06, "a": 0.007}, "volume_above_measured_percent": 0.4}, {"method": "r²SCAN", "program": "our DFT code", "values": {"volume": 17.78, "a": 5.976}, "minus_measured": {"volume": 0.26, "a": 0.03}, "volume_above_measured_percent": 1.5, "vCPU_hours": 0.18, "longest_run": "Our DFT code, r²SCAN single point with band energies (12 atoms, 250 k-points, bands at 196 k-points): 35 s on 4 vCPUs (Intel Xeon 6975P-C)"}, {"method": "r²SCAN", "program": "VASP 6.6.1", "values": {"volume": 17.77, "a": 5.974}, "minus_measured": {"volume": 0.25, "a": 0.028}, "volume_above_measured_percent": 1.4}, {"method": "r²SCAN", "program": "ABINIT 10.8.3", "values": {"volume": 17.82, "a": 5.98}, "minus_measured": {"volume": 0.3, "a": 0.034}, "volume_above_measured_percent": 1.7}, {"method": "r²SCAN+D3", "program": "our DFT code", "values": {"volume": 17.56, "a": 5.951}, "minus_measured": {"volume": 0.04, "a": 0.005}, "volume_above_measured_percent": 0.2, "vCPU_hours": 0.27, "longest_run": "Our DFT code, r²SCAN+D3 relaxation (12 atoms, 250 k-points, 5 steps): 25 s on 16 vCPUs (Intel Xeon)"}, {"method": "r²SCAN+D4", "program": "our DFT code", "values": {"volume": 17.98, "a": 5.997}, "minus_measured": {"volume": 0.46, "a": 0.051}, "volume_above_measured_percent": 2.6, "vCPU_hours": 0.3, "longest_run": "Our DFT code, r²SCAN+D4 single point with band energies (12 atoms, 250 k-points, bands at 196 k-points): 26 s on 16 vCPUs (AMD EPYC)"}, {"method": "r²SCAN+rVV10", "program": "our DFT code", "values": {"volume": 17.62, "a": 5.958}, "minus_measured": {"volume": 0.1, "a": 0.012}, "volume_above_measured_percent": 0.6, "vCPU_hours": 0.26, "longest_run": "Our DFT code, r²SCAN+rVV10 single point (12 atoms, 432 k-points): 21 s on 4 vCPUs (AMD EPYC)"}, {"method": "r²SCAN-L", "program": "VASP 6.6.1", "values": {"volume": 18.14, "a": 6.015}, "minus_measured": {"volume": 0.62, "a": 0.069}, "volume_above_measured_percent": 3.5}, {"method": "SCAN", "program": "VASP 6.6.1", "values": {"volume": 17.44, "a": 5.937}, "minus_measured": {"volume": -0.08, "a": -0.009}, "volume_above_measured_percent": -0.5}], "hybrid functionals": [{"method": "B3LYP", "program": "our DFT code", "values": {"volume": 18.47, "a": 6.052}, "minus_measured": {"volume": 0.95, "a": 0.106}, "volume_above_measured_percent": 5.4, "vCPU_hours": 2.2, "longest_run": "Our DFT code, B3LYP single point (12 atoms, 54 k-points, spin-polarised): 1.9 min on 16 vCPUs (Intel Xeon)"}, {"method": "HSE06", "program": "our DFT code", "values": {"volume": 17.46, "a": 5.939}, "minus_measured": {"volume": -0.06, "a": -0.007}, "volume_above_measured_percent": -0.4, "vCPU_hours": 2.7, "longest_run": "Our DFT code, HSE06 single point (12 atoms, 54 k-points, spin-polarised): 2.4 min on 16 vCPUs (Intel Xeon)"}, {"method": "HSE06+D3", "program": "our DFT code", "values": {"volume": 16.91, "a": 5.876}, "minus_measured": {"volume": -0.61, "a": -0.07}, "volume_above_measured_percent": -3.5, "vCPU_hours": 1.9, "longest_run": "Our DFT code, HSE06+D3 relaxation (12 atoms, 54 k-points, 5 steps): 1.7 min on 16 vCPUs (Intel Xeon)"}, {"method": "HSEsol", "program": "our DFT code", "values": {"volume": 17.1, "a": 5.898}, "minus_measured": {"volume": -0.42, "a": -0.048}, "volume_above_measured_percent": -2.4, "vCPU_hours": 3.1, "longest_run": "Our DFT code, HSEsol single point with band energies (12 atoms, 5×5×5 k-mesh, bands at 3 k-points): 2.4 min on 16 vCPUs (Intel Xeon)"}, {"method": "PBE0", "program": "our DFT code", "values": {"volume": 17.47, "a": 5.941}, "minus_measured": {"volume": -0.05, "a": -0.005}, "volume_above_measured_percent": -0.3, "vCPU_hours": 1.9, "longest_run": "Our DFT code, PBE0 single point (12 atoms, 54 k-points, spin-polarised): 2.5 min on 16 vCPUs (Intel Xeon)"}, {"method": "r²SCAN0", "program": "our DFT code", "values": {"volume": 17.36, "a": 5.928}, "minus_measured": {"volume": -0.16, "a": -0.018}, "volume_above_measured_percent": -0.9, "vCPU_hours": 2.7, "longest_run": "Our DFT code, r²SCAN0 single point (12 atoms, 54 k-points, spin-polarised): 2.2 min on 16 vCPUs (AMD EPYC)"}, {"method": "r²SCANh", "program": "our DFT code", "values": {"volume": 17.59, "a": 5.954}, "minus_measured": {"volume": 0.07, "a": 0.008}, "volume_above_measured_percent": 0.4, "vCPU_hours": 2.0, "longest_run": "Our DFT code, r²SCANh single point (12 atoms, 54 k-points, spin-polarised): 86 s on 16 vCPUs (AMD EPYC)"}]}, "without_a_value": [{"methods": ["HSE06 in VASP"], "why": "It gave no result. The cell is over our size limit for HSE06 in VASP, which counts its volume, electrons and k-points."}]}